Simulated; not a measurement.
{"formula": "Y3Al5O12", "space_group": "Ia-3d", "property": "cell", "units": {"volume": "Å³ per atom", "a": "Å"}, "notes": ["The measured volume is a single paper's, mostly at room temperature, and other papers' can differ from it by 1 or 2%.", "A calculated cell leaves out zero-point and thermal expansion, unless its method names them.", "The starting structure is a measured one from the Crystallography Open Database, with 80 atoms in the primitive cell.", "A method without structure_from relaxed the crystal itself. Its time sums all of its runs on this crystal, with any search of magnetic orders. A method with structure_from starts from that ground state, whose runs its time leaves out, and so does one with relaxed_again_from, which then relaxes the crystal by its own method. Runs on elements and free atoms, which many crystals share, are mostly left out too. Machines differ, so like runs' times can differ severalfold. K-points are counted before symmetry."], "measured": [{"quantity": "volume", "value": 10.8, "conditions": "at an unlisted temperature", "source": "Dobrzycki et al., Inorganic Chemistry, 2004; COD 4312143"}, {"quantity": "a", "value": 12, "conditions": "at an unlisted temperature", "source": "Dobrzycki et al., Inorganic Chemistry, 2004; COD 4312143"}], "calculated": {"the local density approximation": [{"method": "LDA", "program": "our DFT code", "values": {"volume": 10.48, "a": 11.879}, "minus_measured": {"volume": -0.32, "a": -0.121}, "volume_above_measured_percent": -3.0, "vCPU_hours": 0.46, "longest_run": "Our DFT code, LDA relaxation (80 atoms, 3×3×3 k-mesh, 6 steps): 30 s on 16 vCPUs (Intel Xeon)"}], "GGAs": [{"method": "BLYP", "program": "our DFT code", "values": {"volume": 11.35, "a": 12.2}, "minus_measured": {"volume": 0.55, "a": 0.2}, "volume_above_measured_percent": 5.1, "vCPU_hours": 0.46, "longest_run": "Our DFT code, BLYP single point (80 atoms, 3×3×3 k-mesh, spin-polarised): 22 s on 16 vCPUs (AMD EPYC)"}, {"method": "PBE", "program": "VASP 6.6.1", "values": {"volume": 11.09, "a": 12.108}, "minus_measured": {"volume": 0.29, "a": 0.108}, "volume_above_measured_percent": 2.7}, {"method": "PBE", "program": "our DFT code", "values": {"volume": 11.1, "a": 12.109}, "minus_measured": {"volume": 0.3, "a": 0.109}, "volume_above_measured_percent": 2.8, "vCPU_hours": 0.32, "longest_run": "Our DFT code, PBE single point with band energies (80 atoms, 3×3×3 k-mesh, bands at 8 k-points): 17 s on 16 vCPUs (AMD EPYC)"}, {"method": "PBEsol", "program": "our DFT code", "values": {"volume": 10.78, "a": 11.992}, "minus_measured": {"volume": -0.02, "a": -0.008}, "volume_above_measured_percent": -0.2, "vCPU_hours": 0.4, "longest_run": "Our DFT code, PBEsol single point with band energies (80 atoms, 3×3×3 k-mesh, bands at 8 k-points): 30 s on 16 vCPUs (AMD EPYC)"}, {"method": "PBEsol", "program": "VASP 6.6.1", "values": {"volume": 10.79, "a": 11.996}, "minus_measured": {"volume": -0.01, "a": -0.004}, "volume_above_measured_percent": -0.1}, {"method": "revPBE", "program": "our DFT code", "values": {"volume": 11.3, "a": 12.184}, "minus_measured": {"volume": 0.5, "a": 0.184}, "volume_above_measured_percent": 4.7, "vCPU_hours": 0.41, "longest_run": "Our DFT code, revPBE relaxation (80 atoms, 3×3×3 k-mesh, 6 steps): 29 s on 16 vCPUs (Intel Xeon)"}, {"method": "RPBE", "program": "our DFT code", "values": {"volume": 11.38, "a": 12.21}, "minus_measured": {"volume": 0.58, "a": 0.21}, "volume_above_measured_percent": 5.3, "vCPU_hours": 0.43, "longest_run": "Our DFT code, RPBE relaxation (80 atoms, 3×3×3 k-mesh, 6 steps): 27 s on 16 vCPUs (Intel Xeon)"}, {"method": "PBEsol, at 300 K with vibrations, on the crystal relaxed again in that", "program": "Our DFT code; the learned potential PET-OMAD; the learned potential PET-MAD; the learned potential PET-OMat", "relaxed_again_from": "r²SCAN", "calculation": "quasi-harmonic phonons", "notes": ["Learned potentials only chose its wavevectors and screened its stability."], "values": {"volume": 10.9}, "details": {"volume": "and 10.78 without them"}, "minus_measured": {"volume": 0.1}, "vCPU_hours": 5.1, "longest_run": "Our DFT code, PBEsol single point (160 atoms, 8 k-points): 90 s on 16 vCPUs (Intel Xeon)"}], "GGAs with dispersion forces": [{"method": "BEEF-vdW", "program": "VASP 6.6.1", "values": {"volume": 11.17, "a": 12.135}, "minus_measured": {"volume": 0.37, "a": 0.135}, "volume_above_measured_percent": 3.4}, {"method": "optB86b-vdW", "program": "VASP 6.6.1", "values": {"volume": 10.92, "a": 12.045}, "minus_measured": {"volume": 0.12, "a": 0.045}, "volume_above_measured_percent": 1.1}, {"method": "PBE+D3", "program": "our DFT code", "values": {"volume": 10.88, "a": 12.03}, "minus_measured": {"volume": 0.08, "a": 0.03}, "volume_above_measured_percent": 0.7, "vCPU_hours": 0.44, "longest_run": "Our DFT code, PBE+D3 single point (80 atoms, 4×4×4 k-mesh): 34 s on 16 vCPUs (Intel Xeon)"}, {"method": "rev-vdW-DF2", "program": "VASP 6.6.1", "values": {"volume": 10.94, "a": 12.052}, "minus_measured": {"volume": 0.14, "a": 0.052}, "volume_above_measured_percent": 1.3}, {"method": "revPBE+D3", "program": "our DFT code", "values": {"volume": 10.87, "a": 12.026}, "minus_measured": {"volume": 0.07, "a": 0.026}, "volume_above_measured_percent": 0.7, "vCPU_hours": 0.41, "longest_run": "Our DFT code, revPBE+D3 single point (80 atoms, 4×4×4 k-mesh): 25 s on 16 vCPUs (Intel Xeon)"}, {"method": "rVV10", "program": "VASP 6.6.1", "values": {"volume": 11.18, "a": 12.141}, "minus_measured": {"volume": 0.38, "a": 0.141}, "volume_above_measured_percent": 3.6}, {"method": "vdW-DF-cx", "program": "VASP 6.6.1", "values": {"volume": 10.84, "a": 12.014}, "minus_measured": {"volume": 0.04, "a": 0.014}, "volume_above_measured_percent": 0.4}, {"method": "vdW-DF2", "program": "VASP 6.6.1", "values": {"volume": 11.5, "a": 12.254}, "minus_measured": {"volume": 0.7, "a": 0.254}, "volume_above_measured_percent": 6.5}, {"method": "vdW-DF3-opt2", "program": "VASP 6.6.1", "values": {"volume": 10.9, "a": 12.036}, "minus_measured": {"volume": 0.1, "a": 0.036}, "volume_above_measured_percent": 0.9}], "meta-GGAs": [{"method": "LAK", "program": "VASP 6.6.1", "values": {"volume": 11.02, "a": 12.079}, "minus_measured": {"volume": 0.22, "a": 0.079}, "volume_above_measured_percent": 2.0}, {"method": "MS2", "program": "VASP 6.6.1", "values": {"volume": 10.79, "a": 11.998}, "minus_measured": {"volume": -0.01, "a": -0.002}, "volume_above_measured_percent": 0.0}, {"method": "revTPSS", "program": "VASP 6.6.1", "values": {"volume": 10.92, "a": 12.044}, "minus_measured": {"volume": 0.12, "a": 0.044}, "volume_above_measured_percent": 1.1}, {"method": "r²SCAN", "program": "our DFT code", "values": {"volume": 10.83, "a": 12.01}, "minus_measured": {"volume": 0.03, "a": 0.01}, "volume_above_measured_percent": 0.3, "vCPU_hours": 0.31, "longest_run": "Our DFT code, r²SCAN single point (80 atoms, 4×4×4 k-mesh): 14 s on 16 vCPUs (Intel Xeon)"}, {"method": "r²SCAN", "program": "VASP 6.6.1", "values": {"volume": 10.82, "a": 12.009}, "minus_measured": {"volume": 0.02, "a": 0.009}, "volume_above_measured_percent": 0.2}, {"method": "r²SCAN", "program": "ABINIT 10.8.3", "values": {"volume": 10.83, "a": 12.011}, "minus_measured": {"volume": 0.03, "a": 0.011}, "volume_above_measured_percent": 0.3}, {"method": "r²SCAN+D3", "program": "our DFT code", "values": {"volume": 10.74, "a": 11.976}, "minus_measured": {"volume": -0.06, "a": -0.024}, "volume_above_measured_percent": -0.6, "vCPU_hours": 0.49, "longest_run": "Our DFT code, r²SCAN+D3 relaxation (80 atoms, 3×3×3 k-mesh, 5 steps): 27 s on 16 vCPUs (Intel Xeon)"}, {"method": "r²SCAN+D4", "program": "our DFT code", "values": {"volume": 10.75, "a": 11.983}, "minus_measured": {"volume": -0.05, "a": -0.017}, "volume_above_measured_percent": -0.4, "vCPU_hours": 0.49, "longest_run": "Our DFT code, r²SCAN+D4 single point (80 atoms, 3×3×3 k-mesh, spin-polarised): 26 s on 16 vCPUs (Intel Xeon)"}, {"method": "r²SCAN+rVV10", "program": "our DFT code", "values": {"volume": 10.76, "a": 11.984}, "minus_measured": {"volume": -0.04, "a": -0.016}, "volume_above_measured_percent": -0.4, "vCPU_hours": 0.39, "longest_run": "Our DFT code, r²SCAN+rVV10 single point with band energies (80 atoms, 3×3×3 k-mesh, bands at 8 k-points): 25 s on 16 vCPUs (Intel Xeon)"}, {"method": "SCAN", "program": "VASP 6.6.1", "values": {"volume": 10.77, "a": 11.99}, "minus_measured": {"volume": -0.03, "a": -0.01}, "volume_above_measured_percent": -0.3}, {"method": "r²SCAN, at 300 K with vibrations", "program": "Our DFT code; the learned potential PET-OMAD; the learned potential PET-MAD; the learned potential PET-OMat", "structure_from": "r²SCAN", "calculation": "quasi-harmonic phonons", "notes": ["Learned potentials only chose its wavevectors and screened its stability."], "values": {"volume": 10.95}, "details": {"volume": "and 10.83 without them"}, "minus_measured": {"volume": 0.15}, "vCPU_hours": 5.8, "longest_run": "Our DFT code, r²SCAN single point (160 atoms, 8 k-points): 62 s on 16 vCPUs (AMD EPYC)"}], "hybrid functionals": [{"method": "B3LYP", "program": "our DFT code", "values": {"volume": 11.02, "a": 12.081}, "minus_measured": {"volume": 0.22, "a": 0.081}, "volume_above_measured_percent": 2.0, "vCPU_hours": 2.2, "longest_run": "Our DFT code, B3LYP relaxation (80 atoms, 2×2×2 k-mesh, 5 steps): 2.4 min on 32 vCPUs (Intel Xeon)"}, {"method": "HSE06", "program": "our DFT code", "values": {"volume": 10.79, "a": 11.995}, "minus_measured": {"volume": -0.01, "a": -0.005}, "volume_above_measured_percent": -0.1, "vCPU_hours": 1.1, "longest_run": "Our DFT code, HSE06 relaxation (80 atoms, 2×2×2 k-mesh, 5 steps): 56 s on 32 vCPUs (Intel Xeon)"}, {"method": "HSE06", "program": "VASP 6.6.1", "values": {"volume": 10.78, "a": 11.992}, "minus_measured": {"volume": -0.02, "a": -0.008}, "volume_above_measured_percent": -0.2}, {"method": "HSE06+D3", "program": "our DFT code", "values": {"volume": 10.55, "a": 11.905}, "minus_measured": {"volume": -0.25, "a": -0.095}, "volume_above_measured_percent": -2.4, "vCPU_hours": 0.97, "longest_run": "Our DFT code, HSE06+D3 relaxation (80 atoms, 2×2×2 k-mesh, 5 steps): 48 s on 32 vCPUs (AMD EPYC)"}, {"method": "HSEsol", "program": "our DFT code", "values": {"volume": 10.57, "a": 11.915}, "minus_measured": {"volume": -0.23, "a": -0.085}, "volume_above_measured_percent": -2.1, "vCPU_hours": 3.5, "longest_run": "Our DFT code, HSEsol relaxation (80 atoms, 2×2×2 k-mesh, 5 steps): 4.3 min on 32 vCPUs (AMD EPYC)"}, {"method": "PBE0", "program": "our DFT code", "values": {"volume": 10.78, "a": 11.994}, "minus_measured": {"volume": -0.02, "a": -0.006}, "volume_above_measured_percent": -0.1, "vCPU_hours": 1.2, "longest_run": "Our DFT code, PBE0 relaxation (80 atoms, 2×2×2 k-mesh, 5 steps): 66 s on 32 vCPUs (AMD EPYC)"}, {"method": "r²SCAN0", "program": "our DFT code", "values": {"volume": 10.65, "a": 11.945}, "minus_measured": {"volume": -0.15, "a": -0.055}, "volume_above_measured_percent": -1.4, "vCPU_hours": 1.2, "longest_run": "Our DFT code, r²SCAN0 relaxation (80 atoms, 2×2×2 k-mesh, 5 steps): 59 s on 32 vCPUs (AMD EPYC)"}, {"method": "r²SCANh", "program": "our DFT code", "values": {"volume": 10.76, "a": 11.984}, "minus_measured": {"volume": -0.04, "a": -0.016}, "volume_above_measured_percent": -0.4, "vCPU_hours": 1.2, "longest_run": "Our DFT code, r²SCANh relaxation (80 atoms, 2×2×2 k-mesh, 5 steps): 51 s on 32 vCPUs (AMD EPYC)"}]}, "without_a_value": [{"methods": ["AM05 in VASP"], "why": "Our set-up doesn't run it."}, {"methods": ["optB88-vdW in VASP"], "why": "Our set-up doesn't run it."}, {"methods": ["r²SCAN-L in VASP"], "why": "Our set-up doesn't run it."}, {"methods": ["OFR2 in VASP"], "why": "Our set-up doesn't run it."}, {"methods": ["AFQMC on the volume, on r²SCAN in our DFT code"], "why": "Our set-up doesn't run it: Its cell has over 168 electrons to be walked, which is too many for the memory that a run is given here."}]}